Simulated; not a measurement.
{"formula": "NiAl", "space_group": "Pm-3m", "property": "heat capacity and entropy", "units": {"heat capacity": "J/(K·mol of atoms)"}, "notes": ["A measured heat capacity is at constant pressure, and so tends to lie above one at constant volume. It also includes any share of the spins and of the conduction electrons.", "The starting structure is a measured one from the Crystallography Open Database, with 2 atoms in the primitive cell.", "A method without structure_from relaxed the crystal itself. Its time sums all of its runs on this crystal, with any search of magnetic orders. A method with structure_from starts from that ground state, whose runs its time leaves out, and so does one with relaxed_again_from, which then relaxes the crystal by its own method. Runs on elements and free atoms, which many crystals share, are mostly left out too. Machines differ, so like runs' times can differ severalfold. K-points are counted before symmetry."], "measured": [{"quantity": "heat capacity", "value": 22.95, "conditions": "at 300 K", "source": "quoted by Nath et al., arXiv:1603.06924, 2016"}], "calculated": {"learned potentials": [{"method": "PET-MAD, quasi-harmonic to first order, at constant pressure, on a structure that the potential relaxed and DFT didn't, at 300 K", "program": "the learned potential PET-MAD", "relaxed_again_from": "r²SCAN", "calculation": "quasi-harmonic phonons in a learned potential", "values": {"heat capacity": 22.8}, "minus_measured": {"heat capacity": -0.1}, "vCPU_hours": 0.043, "longest_run": "The learned potential PET-MAD, relaxation, and quasi-harmonic phonons in supercells (2-atom unit cell): 27 s on 4 vCPUs (Intel Xeon)"}, {"method": "PET-OMAD, quasi-harmonic to first order, at constant pressure, on a structure that the potential relaxed and DFT didn't, at 300 K", "program": "the learned potential PET-OMAD", "relaxed_again_from": "r²SCAN", "calculation": "quasi-harmonic phonons in a learned potential", "values": {"heat capacity": 23.0}, "minus_measured": {"heat capacity": 0.1}, "vCPU_hours": 0.039, "longest_run": "The learned potential PET-OMAD, relaxation, and quasi-harmonic phonons in supercells (2-atom unit cell): 24 s on 4 vCPUs (Intel Xeon)"}, {"method": "PET-OMat, quasi-harmonic to first order, at constant pressure, on a structure that the potential relaxed and DFT didn't, at 300 K", "program": "the learned potential PET-OMat", "relaxed_again_from": "r²SCAN", "calculation": "quasi-harmonic phonons in a learned potential", "values": {"heat capacity": 23.0}, "minus_measured": {"heat capacity": 0.1}, "vCPU_hours": 0.041, "longest_run": "The learned potential PET-OMat, relaxation, and quasi-harmonic phonons in supercells (2-atom unit cell): 23 s on 4 vCPUs (Intel Xeon)"}], "GGAs": [{"method": "PBEsol, quasi-harmonic to first order, at constant pressure, with the electrons' part, if any, at 300 K, on the crystal relaxed again in that", "program": "The DFT code; the learned potential PET-OMAD; the learned potential PET-MAD; the learned potential PET-OMat", "relaxed_again_from": "r²SCAN", "calculation": "quasi-harmonic phonons", "notes": ["Learned potentials only chose its wavevectors and screened its stability."], "values": {"heat capacity": 23.0}, "minus_measured": {"heat capacity": 0.1}, "vCPU_hours": 0.27, "longest_run": "PBEsol single point (12 atoms, 200 k-points): 28 s on 4 vCPUs (Intel Xeon)"}], "meta-GGAs": [{"method": "r²SCAN, quasi-harmonic to first order, at constant pressure, with the electrons' part, if any, at 300 K", "program": "The DFT code; the learned potential PET-OMAD; the learned potential PET-MAD; the learned potential PET-OMat", "structure_from": "r²SCAN", "calculation": "quasi-harmonic phonons", "notes": ["Learned potentials only chose its wavevectors and screened its stability."], "values": {"heat capacity": 22.9}, "minus_measured": {"heat capacity": -0.1}, "vCPU_hours": 0.78, "longest_run": "r²SCAN single point (12 atoms, 210 k-points): 32 s on 16 vCPUs (AMD EPYC)"}]}}